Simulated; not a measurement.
{"formula": "Na2Mg(CO3)2", "space_group": "R-3", "property": "cell", "units": {"volume": "Å³ per atom", "a": "Å", "c": "Å"}, "notes": ["The measured volume is a single paper's, mostly at room temperature, and other papers' can differ from it by 1 or 2%.", "A calculated cell leaves out zero-point and thermal expansion, unless its method names them.", "The starting structure is a measured one from the Crystallography Open Database, with 11 atoms in the primitive cell.", "A method without structure_from relaxed the crystal itself. Its time sums all of its runs on this crystal, with any search of magnetic orders. A method with structure_from starts from that ground state, whose runs its time leaves out, and so does one with relaxed_again_from, which then relaxes the crystal by its own method. Runs on elements and free atoms, which many crystals share, are mostly left out too. Machines differ, so like runs' times can differ severalfold. K-points are counted before symmetry."], "measured": [{"quantity": "volume", "value": 10.52, "conditions": "at an unlisted temperature", "source": "American Mineralogist 58, 211, 1973; COD 9000298"}, {"quantity": "a", "value": 4.942, "conditions": "at an unlisted temperature", "source": "American Mineralogist 58, 211, 1973; COD 9000298"}, {"quantity": "c", "value": 16.406, "conditions": "at an unlisted temperature", "source": "American Mineralogist 58, 211, 1973; COD 9000298"}], "calculated": {"the local density approximation": [{"method": "LDA", "program": "our DFT code", "values": {"volume": 9.87, "a": 4.869, "c": 15.86}, "minus_measured": {"volume": -0.65, "a": -0.073, "c": -0.546}, "volume_above_measured_percent": -6.2, "vCPU_hours": 0.041, "longest_run": "Our DFT code, LDA relaxation (11 atoms, 98 k-points, 8 steps): 8 s on 4 vCPUs (Intel Xeon)"}], "GGAs": [{"method": "AM05", "program": "VASP 6.6.1", "values": {"volume": 10.7, "a": 4.97, "c": 16.509}, "minus_measured": {"volume": 0.18, "a": 0.028, "c": 0.103}, "volume_above_measured_percent": 1.8}, {"method": "BLYP", "program": "our DFT code", "values": {"volume": 11.1, "a": 5.01, "c": 16.849}, "minus_measured": {"volume": 0.58, "a": 0.068, "c": 0.443}, "volume_above_measured_percent": 5.5, "vCPU_hours": 0.042, "longest_run": "Our DFT code, BLYP single point (11 atoms, 98 k-points, spin-polarised): 9 s on 4 vCPUs (Intel Xeon)"}, {"method": "PBE", "program": "our DFT code", "values": {"volume": 10.9, "a": 4.992, "c": 16.669}, "minus_measured": {"volume": 0.38, "a": 0.05, "c": 0.263}, "volume_above_measured_percent": 3.7, "vCPU_hours": 0.042, "longest_run": "Our DFT code, PBE single point (11 atoms, 98 k-points, spin-polarised): 9 s on 4 vCPUs (Intel Xeon)"}, {"method": "PBEsol", "program": "our DFT code", "values": {"volume": 10.46, "a": 4.946, "c": 16.3}, "minus_measured": {"volume": -0.06, "a": 0.004, "c": -0.106}, "volume_above_measured_percent": -0.5, "vCPU_hours": 0.044, "longest_run": "Our DFT code, PBEsol single point (11 atoms, 432 k-points): 9 s on 4 vCPUs (Intel Xeon)"}, {"method": "revPBE", "program": "our DFT code", "values": {"volume": 11.44, "a": 5.052, "c": 17.083}, "minus_measured": {"volume": 0.92, "a": 0.11, "c": 0.677}, "volume_above_measured_percent": 8.8, "vCPU_hours": 0.041, "longest_run": "Our DFT code, revPBE relaxation (11 atoms, 98 k-points, 8 steps): 9 s on 4 vCPUs (Intel Xeon)"}, {"method": "RPBE", "program": "our DFT code", "values": {"volume": 11.55, "a": 5.063, "c": 17.171}, "minus_measured": {"volume": 1.03, "a": 0.121, "c": 0.765}, "volume_above_measured_percent": 9.8, "vCPU_hours": 0.049, "longest_run": "Our DFT code, RPBE single point (11 atoms, 98 k-points, spin-polarised): 9 s on 4 vCPUs (Intel Xeon)"}, {"method": "PBEsol, at 300 K with vibrations, on the crystal relaxed again in that", "program": "Our DFT code; the learned potential PET-OMAD; the learned potential PET-MAD; the learned potential PET-OMat", "relaxed_again_from": "r²SCAN", "calculation": "quasi-harmonic phonons", "notes": ["Learned potentials only chose its wavevectors and screened its stability."], "values": {"volume": 10.77}, "details": {"volume": "and 10.47 without them"}, "minus_measured": {"volume": 0.25}, "vCPU_hours": 0.84, "longest_run": "Our DFT code, PBEsol single point (22 atoms, 48 k-points): 21 s on 4 vCPUs (Intel Xeon)"}], "GGAs with dispersion forces": [{"method": "BEEF-vdW", "program": "VASP 6.6.1", "values": {"volume": 10.98, "a": 4.997, "c": 16.754}, "minus_measured": {"volume": 0.46, "a": 0.055, "c": 0.348}, "volume_above_measured_percent": 4.4}, {"method": "optB86b-vdW", "program": "VASP 6.6.1", "values": {"volume": 10.5, "a": 4.954, "c": 16.299}, "minus_measured": {"volume": -0.02, "a": 0.012, "c": -0.107}, "volume_above_measured_percent": -0.2}, {"method": "optB88-vdW", "program": "VASP 6.6.1", "values": {"volume": 10.49, "a": 4.952, "c": 16.307}, "minus_measured": {"volume": -0.03, "a": 0.01, "c": -0.099}, "volume_above_measured_percent": -0.2}, {"method": "PBE+D3", "program": "our DFT code", "values": {"volume": 10.52, "a": 4.952, "c": 16.346}, "minus_measured": {"volume": 0.0, "a": 0.01, "c": -0.06}, "volume_above_measured_percent": 0.1, "vCPU_hours": 0.043, "longest_run": "Our DFT code, PBE+D3 relaxation (11 atoms, 98 k-points, 7 steps): 9 s on 4 vCPUs (Intel Xeon)"}, {"method": "rev-vdW-DF2", "program": "VASP 6.6.1", "values": {"volume": 10.53, "a": 4.956, "c": 16.333}, "minus_measured": {"volume": 0.01, "a": 0.014, "c": -0.073}, "volume_above_measured_percent": 0.1}, {"method": "revPBE+D3", "program": "our DFT code", "values": {"volume": 10.62, "a": 4.972, "c": 16.365}, "minus_measured": {"volume": 0.1, "a": 0.03, "c": -0.041}, "volume_above_measured_percent": 1.0, "vCPU_hours": 0.044, "longest_run": "Our DFT code, revPBE+D3 single point (11 atoms, 98 k-points, spin-polarised): 9 s on 4 vCPUs (Intel Xeon)"}, {"method": "rVV10", "program": "VASP 6.6.1", "values": {"volume": 10.57, "a": 4.961, "c": 16.368}, "minus_measured": {"volume": 0.05, "a": 0.019, "c": -0.038}, "volume_above_measured_percent": 0.5}, {"method": "vdW-DF-cx", "program": "VASP 6.6.1", "values": {"volume": 10.6, "a": 4.973, "c": 16.337}, "minus_measured": {"volume": 0.08, "a": 0.031, "c": -0.069}, "volume_above_measured_percent": 0.8}, {"method": "vdW-DF2", "program": "VASP 6.6.1", "values": {"volume": 10.89, "a": 4.994, "c": 16.641}, "minus_measured": {"volume": 0.37, "a": 0.052, "c": 0.235}, "volume_above_measured_percent": 3.6}, {"method": "vdW-DF3-opt2", "program": "VASP 6.6.1", "values": {"volume": 10.43, "a": 4.943, "c": 16.263}, "minus_measured": {"volume": -0.09, "a": 0.001, "c": -0.143}, "volume_above_measured_percent": -0.8}], "meta-GGAs": [{"method": "LAK", "program": "VASP 6.6.1", "values": {"volume": 10.25, "a": 4.906, "c": 16.222}, "minus_measured": {"volume": -0.27, "a": -0.036, "c": -0.184}, "volume_above_measured_percent": -2.5}, {"method": "MS2", "program": "VASP 6.6.1", "values": {"volume": 10.35, "a": 4.919, "c": 16.306}, "minus_measured": {"volume": -0.17, "a": -0.023, "c": -0.1}, "volume_above_measured_percent": -1.5}, {"method": "revTPSS", "program": "VASP 6.6.1", "values": {"volume": 10.64, "a": 4.969, "c": 16.414}, "minus_measured": {"volume": 0.12, "a": 0.027, "c": 0.008}, "volume_above_measured_percent": 1.1}, {"method": "r²SCAN", "program": "our DFT code", "values": {"volume": 10.36, "a": 4.929, "c": 16.25}, "minus_measured": {"volume": -0.16, "a": -0.013, "c": -0.156}, "volume_above_measured_percent": -1.5, "vCPU_hours": 0.051, "longest_run": "Our DFT code, r²SCAN single point with band energies (11 atoms, 98 k-points, bands at 139 k-points): 12 s on 4 vCPUs (AMD EPYC)"}, {"method": "r²SCAN", "program": "VASP 6.6.1", "values": {"volume": 10.3, "a": 4.919, "c": 16.216}, "minus_measured": {"volume": -0.22, "a": -0.023, "c": -0.19}, "volume_above_measured_percent": -2.1}, {"method": "r²SCAN+D3", "program": "our DFT code", "values": {"volume": 10.2, "a": 4.911, "c": 16.118}, "minus_measured": {"volume": -0.32, "a": -0.031, "c": -0.288}, "volume_above_measured_percent": -3.0, "vCPU_hours": 0.053, "longest_run": "Our DFT code, r²SCAN+D3 single point with band energies (11 atoms, 98 k-points, bands at 139 k-points): 11 s on 4 vCPUs (Intel Xeon)"}, {"method": "r²SCAN+D4", "program": "our DFT code", "values": {"volume": 10.31, "a": 4.924, "c": 16.195}, "minus_measured": {"volume": -0.21, "a": -0.018, "c": -0.211}, "volume_above_measured_percent": -2.0, "vCPU_hours": 0.049, "longest_run": "Our DFT code, r²SCAN+D4 single point with band energies (11 atoms, 98 k-points, bands at 139 k-points): 11 s on 4 vCPUs (Intel Xeon)"}, {"method": "r²SCAN+rVV10", "program": "our DFT code", "values": {"volume": 10.21, "a": 4.913, "c": 16.115}, "minus_measured": {"volume": -0.31, "a": -0.029, "c": -0.291}, "volume_above_measured_percent": -2.9, "vCPU_hours": 0.063, "longest_run": "Our DFT code, r²SCAN+rVV10 single point (11 atoms, 98 k-points, spin-polarised): 22 s on 4 vCPUs (AMD EPYC 7R43)"}, {"method": "SCAN", "program": "VASP 6.6.1", "values": {"volume": 10.18, "a": 4.9, "c": 16.151}, "minus_measured": {"volume": -0.34, "a": -0.042, "c": -0.255}, "volume_above_measured_percent": -3.2}, {"method": "r²SCAN, at 300 K with vibrations", "program": "Our DFT code; the learned potential PET-OMAD; the learned potential PET-MAD; the learned potential PET-OMat", "structure_from": "r²SCAN", "calculation": "quasi-harmonic phonons", "notes": ["Learned potentials only chose its wavevectors and screened its stability."], "values": {"volume": 10.63}, "details": {"volume": "and 10.36 without them"}, "minus_measured": {"volume": 0.11}, "vCPU_hours": 1.0, "longest_run": "Our DFT code, r²SCAN single point (22 atoms, 48 k-points): 24 s on 4 vCPUs (Intel Xeon)"}], "hybrid functionals": [{"method": "B3LYP", "program": "our DFT code", "values": {"volume": 10.68, "a": 4.951, "c": 16.599}, "minus_measured": {"volume": 0.16, "a": 0.009, "c": 0.193}, "volume_above_measured_percent": 1.5, "vCPU_hours": 0.23, "longest_run": "Our DFT code, B3LYP single point with band energies (11 atoms, 50 k-points, bands at 1 k-point): 26 s on 16 vCPUs (AMD EPYC)"}, {"method": "HSE06", "program": "our DFT code", "values": {"volume": 10.52, "a": 4.933, "c": 16.475}, "minus_measured": {"volume": 0.0, "a": -0.009, "c": 0.069}, "volume_above_measured_percent": 0.1, "vCPU_hours": 0.18, "longest_run": "Our DFT code, HSE06 relaxation (11 atoms, 25 k-points, 6 steps): 20 s on 16 vCPUs (Intel Xeon)"}, {"method": "HSE06+D3", "program": "our DFT code", "values": {"volume": 10.14, "a": 4.893, "c": 16.143}, "minus_measured": {"volume": -0.38, "a": -0.049, "c": -0.263}, "volume_above_measured_percent": -3.6, "vCPU_hours": 0.17, "longest_run": "Our DFT code, r²SCAN+rVV10 single point (11 atoms, 98 k-points, spin-polarised): 22 s on 4 vCPUs (AMD EPYC 7R43)"}, {"method": "HSEsol", "program": "our DFT code", "values": {"volume": 10.21, "a": 4.9, "c": 16.2}, "minus_measured": {"volume": -0.31, "a": -0.042, "c": -0.206}, "volume_above_measured_percent": -2.9, "vCPU_hours": 0.81, "longest_run": "Our DFT code, HSEsol relaxation (11 atoms, 25 k-points, 6 steps): 2.6 min on 16 vCPUs (AMD EPYC)"}, {"method": "PBE0", "program": "our DFT code", "values": {"volume": 10.51, "a": 4.932, "c": 16.458}, "minus_measured": {"volume": -0.01, "a": -0.01, "c": 0.052}, "volume_above_measured_percent": -0.1, "vCPU_hours": 0.15, "longest_run": "Our DFT code, PBE0 relaxation (11 atoms, 25 k-points, 6 steps): 12 s on 16 vCPUs (AMD EPYC)"}, {"method": "r²SCAN0", "program": "our DFT code", "values": {"volume": 10.18, "a": 4.895, "c": 16.188}, "minus_measured": {"volume": -0.34, "a": -0.047, "c": -0.218}, "volume_above_measured_percent": -3.2, "vCPU_hours": 0.15, "longest_run": "Our DFT code, r²SCAN0 relaxation (11 atoms, 25 k-points, 7 steps): 13 s on 16 vCPUs (AMD EPYC)"}, {"method": "r²SCANh", "program": "our DFT code", "values": {"volume": 10.29, "a": 4.915, "c": 16.234}, "minus_measured": {"volume": -0.23, "a": -0.027, "c": -0.172}, "volume_above_measured_percent": -2.1, "vCPU_hours": 0.28, "longest_run": "Our DFT code, r²SCANh relaxation (11 atoms, 25 k-points, 6 steps): 34 s on 16 vCPUs (Intel Xeon)"}], "quantum Monte Carlo and coupled clusters": [{"method": "AFQMC", "program": "Our DFT code; VASP 6.6.1", "structure_from": "r²SCAN", "calculation": "AFQMC on the volume", "qualified_as": {"volume": "in a supercell of 11 atoms, carried to the infinite crystal by the RPA"}, "uncertainty_of_the_calculation": {"volume": 0.13}, "notes": ["Our DFT code calculated the energy by auxiliary-field quantum Monte Carlo (AFQMC) at 9.38, 10.36 and 11.45 Å³ per atom, in a supercell of 11 atoms at one k-point, with a basis made from PBEsol's orbitals. VASP carried it to the infinite crystal by the random-phase approximation (RPA) on Hartree–Fock orbitals. The cell's shape changes as it does under a slight pressure in r²SCAN. At each volume, r²SCAN relaxed the atoms."], "values": {"volume": 10.36}, "minus_measured": {"volume": -0.16}}]}, "without_a_value": [{"methods": ["OFR2 in VASP"], "why": "Our set-up doesn't run it."}]}